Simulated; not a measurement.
{"formula": "Sr5Nb4O15", "space_group": "P-3c1", "property": "permittivity and refractive index", "units": {}, "notes": ["A static permittivity can change greatly with temperature where a phonon is soft.", "The starting structure is a measured one from the Crystallography Open Database, with 48 atoms in the primitive cell.", "A method without structure_from relaxed the crystal itself. Its time sums all of its runs on this crystal, with any search of magnetic orders. A method with structure_from starts from that ground state, whose runs its time leaves out, and so does one with relaxed_again_from, which then relaxes the crystal by its own method. Runs on elements and free atoms, which many crystals share, are mostly left out too. Machines differ, so like runs' times can differ severalfold. K-points are counted before symmetry."], "notes_on_several_methods": [{"methods": ["HSE06", "HSE06+D3", "HSEsol", "PBE0", "r²SCAN0", "r²SCANh"], "note": "The force constants come from a coarser k-mesh than usual, and are corrected by the change that r²SCAN shows between the two."}, {"methods": ["HSE06", "HSE06+D3", "HSEsol", "PBE0", "r²SCAN0", "r²SCANh"], "note": "Those differ slightly, which adds to the error of any difference between the runs, and can by itself fail a check."}], "caution": "Some of these results are doubtful; see the notes after them.", "measured": [{"quantity": "static permittivity", "value": 45.2, "conditions": "corrected for porosity from 40.0 at 93% density, at room temperature, by microwave dielectric resonance, on a polycrystal", "source": "Jawahar, thesis, 2002"}], "calculated": {"the local density approximation": [{"method": "LDA", "program": "dft", "structure_from": "LDA", "calculation": "the dielectric response", "values": {"static permittivity": 48.0}, "details": {"static permittivity": "a mean over directions, with 61.8 along a and 20.5 along c of the calculated P-3c1 cell"}, "minus_measured": {"static permittivity": 2.8}, "vCPU_hours": 2.4, "longest_run": "LDA DFPT Γ-point phonons with their ground state (48 atoms, 98 k-points): 7.2 min on 16 vCPUs (Intel Xeon)"}], "GGAs": [{"method": "PBEsol", "program": "dft", "structure_from": "PBEsol", "calculation": "the dielectric response", "values": {"static permittivity": 61.9}, "details": {"static permittivity": "a mean over directions, with 81.3 along a and 22.9 along c of the calculated P-3c1 cell"}, "minus_measured": {"static permittivity": 16.7}, "vCPU_hours": 2.9, "longest_run": "PBEsol DFPT Γ-point phonons with their ground state (48 atoms, 98 k-points): 8.3 min on 16 vCPUs (Intel Xeon)"}], "GGAs with dispersion forces": [{"method": "PBE+D3", "program": "dft", "structure_from": "PBE+D3", "calculation": "the dielectric response", "values": {"static permittivity": 71.2}, "details": {"static permittivity": "a mean over directions, with 95 along a and 23.5 along c of the calculated P-3c1 cell"}, "minus_measured": {"static permittivity": 26.0}, "vCPU_hours": 8.3, "longest_run": "PBE+D3 DFPT Γ-point phonons, permittivity and Born charges with their ground state (48 atoms, 16 k-points, 128-point k-mesh for the field's response in a reduced basis): 31 min on 16 vCPUs (Intel Xeon)"}, {"method": "revPBE+D3", "program": "dft", "structure_from": "revPBE+D3", "calculation": "the dielectric response", "values": {"static permittivity": 72.4}, "details": {"static permittivity": "a mean over directions, with 96.8 along a and 23.7 along c of the calculated P-3c1 cell"}, "minus_measured": {"static permittivity": 27.2}, "vCPU_hours": 1.9, "longest_run": "revPBE+D3 DFPT Γ-point phonons with their ground state (48 atoms, 98 k-points): 4.4 min on 16 vCPUs (AMD EPYC)"}], "meta-GGAs": [{"method": "r²SCAN", "program": "dft", "structure_from": "r²SCAN", "calculation": "the dielectric response", "values": {"static permittivity": 64.6}, "details": {"static permittivity": "a mean over directions, with 85.9 along a and 21.9 along c of the calculated P-3c1 cell"}, "minus_measured": {"static permittivity": 19.4}, "vCPU_hours": 2.2, "longest_run": "r²SCAN DFPT Γ-point phonons with their ground state (48 atoms, 98 k-points): 5.6 min on 16 vCPUs (AMD EPYC)"}, {"method": "r²SCAN+D3", "program": "dft", "structure_from": "r²SCAN+D3", "calculation": "the dielectric response", "values": {"static permittivity": 55.0}, "details": {"static permittivity": "a mean over directions, with 72 along a and 20.8 along c of the calculated P-3c1 cell"}, "minus_measured": {"static permittivity": 9.8}, "vCPU_hours": 2.2, "longest_run": "r²SCAN+D3 DFPT Γ-point phonons with their ground state (48 atoms, 98 k-points): 5.2 min on 16 vCPUs (AMD EPYC)"}, {"method": "r²SCAN+D4", "program": "dft", "structure_from": "r²SCAN+D4", "calculation": "the dielectric response", "values": {"static permittivity": 59.8}, "details": {"static permittivity": "a mean over directions, with 79.1 along a and 21.2 along c of the calculated P-3c1 cell"}, "minus_measured": {"static permittivity": 14.6}, "vCPU_hours": 1.6, "longest_run": "r²SCAN+D4 finite-difference Γ-point phonons with their ground state (48 atoms, 16 k-points): 4.7 min on 16 vCPUs (AMD EPYC)"}, {"method": "r²SCAN+rVV10", "program": "dft", "structure_from": "r²SCAN+rVV10", "calculation": "the dielectric response", "values": {"static permittivity": 52.8}, "details": {"static permittivity": "a mean over directions, with 68.9 along a and 20.5 along c of the calculated P-3c1 cell"}, "minus_measured": {"static permittivity": 7.6}, "vCPU_hours": 1.2, "longest_run": "r²SCAN+rVV10 finite-difference Γ-point phonons with their ground state (48 atoms, 16 k-points): 3.2 min on 16 vCPUs (AMD EPYC)"}], "hybrid functionals": [{"method": "HSE06", "program": "dft", "structure_from": "HSE06", "calculation": "the dielectric response", "caution": "Some of these results are doubtful; see the notes after them.", "values": {"static permittivity": 80.2}, "details": {"static permittivity": "a mean over directions, with 109 along a and 23.4 along c of the calculated P-3c1 cell"}, "minus_measured": {"static permittivity": 35.0}, "vCPU_hours": 20, "longest_run": "HSE06 DFPT permittivity and Born charges with their ground state (48 atoms, 9 k-points): 26 min on 32 vCPUs (Intel Xeon)"}, {"method": "HSE06+D3", "program": "dft", "structure_from": "HSE06+D3", "calculation": "the dielectric response", "caution": "Some of these results are doubtful; see the notes after them.", "values": {"static permittivity": 48.8}, "details": {"static permittivity": "a mean over directions, with 63.1 along a and 20.1 along c of the calculated P-3c1 cell"}, "minus_measured": {"static permittivity": 3.6}, "vCPU_hours": 12, "longest_run": "HSE06 DFPT permittivity and Born charges with their ground state (48 atoms, 9 k-points): 12 min on 32 vCPUs (Intel Xeon)"}, {"method": "HSEsol", "program": "dft", "structure_from": "HSEsol", "calculation": "the dielectric response", "caution": "Some of these results are doubtful; see the notes after them.", "values": {"static permittivity": 53.9}, "details": {"static permittivity": "a mean over directions, with 70.4 along a and 20.9 along c of the calculated P-3c1 cell"}, "minus_measured": {"static permittivity": 8.7}, "vCPU_hours": 26, "longest_run": "HSEsol DFPT Γ-point phonons with their ground state (48 atoms, 9 k-points): 27 min on 32 vCPUs (AMD EPYC)"}, {"method": "PBE0", "program": "dft", "structure_from": "PBE0", "calculation": "the dielectric response", "caution": "Some of these results are doubtful; see the notes after them.", "values": {"static permittivity": 80.7}, "details": {"static permittivity": "a mean over directions, with 109 along a and 23 along c of the calculated P-3c1 cell"}, "minus_measured": {"static permittivity": 35.5}, "vCPU_hours": 29, "longest_run": "PBE0 DFPT Γ-point phonons with their ground state (48 atoms, 9 k-points): 38 min on 32 vCPUs (AMD EPYC)"}, {"method": "r²SCAN0", "program": "dft", "structure_from": "r²SCAN0", "calculation": "the dielectric response", "caution": "Some of these results are doubtful; see the notes after them.", "values": {"static permittivity": 56.6}, "details": {"static permittivity": "a mean over directions, with 74.7 along a and 20.4 along c of the calculated P-3c1 cell"}, "minus_measured": {"static permittivity": 11.4}, "vCPU_hours": 21, "longest_run": "r²SCAN0 DFPT Γ-point phonons with their ground state (48 atoms, 9 k-points): 32 min on 32 vCPUs (AMD EPYC)"}, {"method": "r²SCANh", "program": "dft", "structure_from": "r²SCANh", "calculation": "the dielectric response", "caution": "Some of these results are doubtful; see the notes after them.", "values": {"static permittivity": 62.4}, "details": {"static permittivity": "a mean over directions, with 83 along a and 21.3 along c of the calculated P-3c1 cell"}, "minus_measured": {"static permittivity": 17.2}, "vCPU_hours": 42, "longest_run": "r²SCANh DFPT Γ-point phonons with their ground state (48 atoms, 9 k-points): 71 min on 32 vCPUs (Intel Xeon)"}]}, "without_a_value": [{"methods": ["the dielectric response, on B3LYP"], "why": "It ran, and gave no value of this that we count. Its report says: The static permittivity is too unsure to count as a result. It rests on a polar vibration so soft, at 40 cm⁻¹, that a small error in the forces would change it by more than a fifth."}, {"methods": ["the dielectric response, on RPBE"], "why": "It ran, and gave no value of this that we count. Its report says: The static permittivity is too unsure to count as a result. A polar vibration, at 31i cm⁻¹, is too near zero to tell whether the crystal would distort, since for such a vibration a real frequency under 37 cm⁻¹ can't be told from an imaginary one."}, {"methods": ["the dielectric response, on revPBE"], "why": "It ran, and gave no value of this that we count. Its report says: The static permittivity is too unsure to count as a result. A polar vibration, at 12 cm⁻¹, is too near zero to tell whether the crystal would distort, since for such a vibration a real frequency under 36 cm⁻¹ can't be told from an imaginary one."}, {"methods": ["the dielectric response, on BLYP"], "why": "It ran, and gave no value of this that we count. Its report says: The static permittivity is too unsure to count as a result. A polar vibration, at 19 cm⁻¹, is too near zero to tell whether the crystal would distort, since for such a vibration a real frequency under 35 cm⁻¹ can't be told from an imaginary one."}, {"methods": ["the dielectric response, on PBE"], "why": "It ran, and gave no value of this that we count. Its report says: The static permittivity is too unsure to count as a result. It rests on a polar vibration so soft, at 44 cm⁻¹, that a small error in the forces would change it by more than a fifth."}], "notes_on_the_results": {"notes_on_several_methods": [{"methods": ["HSE06", "HSE06+D3", "HSEsol", "PBE0", "r²SCAN0", "r²SCANh"], "note": "The field's k-mesh was a little too coarse. So the response is corrected by two thirds of the change that r²SCAN shows from that mesh to a converged one, since HSE06's electronic permittivity changed by about that share in our tests."}]}}